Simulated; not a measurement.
{"formula": "SnO2", "space_group": "P4_2/mnm", "property": "permittivity and refractive index", "units": {}, "notes": ["A static permittivity can change greatly with temperature where a phonon is soft.", "An index that is measured with visible or near-infrared light lies above its long-wavelength limit, and the more so the nearer the light is to the gap.", "The starting structure is a measured one from the Crystallography Open Database, with 6 atoms in the primitive cell.", "A method without structure_from relaxed the crystal itself. Its time sums all of its runs on this crystal, with any search of magnetic orders. A method with structure_from starts from that ground state, whose runs its time leaves out, and so does one with relaxed_again_from, which then relaxes the crystal by its own method. Runs on elements and free atoms, which many crystals share, are mostly left out too. Machines differ, so like runs' times can differ severalfold. K-points are counted before symmetry."], "measured": [{"quantity": "static permittivity along c", "value": 9.58, "conditions": "along c, from infrared spectra, on a single crystal", "source": "quoted by Wang et al., arXiv:2401.12158, 2024"}, {"quantity": "static permittivity in the basal plane", "value": 13.5, "conditions": "in the basal plane, from infrared spectra, on a single crystal", "source": "quoted by Wang et al., arXiv:2401.12158, 2024"}, {"quantity": "electronic permittivity along c", "value": 4.17, "conditions": "along c, on a single crystal", "source": "quoted by Wang et al., arXiv:2401.12158, 2024"}, {"quantity": "electronic permittivity in the basal plane", "value": 3.79, "conditions": "in the basal plane, on a single crystal", "source": "quoted by Wang et al., arXiv:2401.12158, 2024"}, {"quantity": "refractive index along c", "value": 2.098, "conditions": "for visible light polarised along c", "source": "quoted by Fleischer et al., U.S. Geological Survey Bulletin 1627, 1984"}, {"quantity": "refractive index in the basal plane", "value": 2.001, "conditions": "for visible light polarised in the basal plane", "source": "quoted by Fleischer et al., U.S. Geological Survey Bulletin 1627, 1984"}], "calculated": {"the local density approximation": [{"method": "LDA", "program": "our DFT code", "structure_from": "LDA", "calculation": "the dielectric response", "qualified_as": {"refractive index along c": "of the electrons alone, at long wavelengths; not at the measured wavelength", "refractive index in the basal plane": "of the electrons alone, at long wavelengths; not at the measured wavelength"}, "caution": "Some of these results are doubtful; see the notes after them.", "values": {"static permittivity along c": 10.1, "static permittivity in the basal plane": 13.0, "electronic permittivity along c": 4.77, "electronic permittivity in the basal plane": 4.43, "refractive index along c": 2.18, "refractive index in the basal plane": 2.1}, "minus_measured": {"static permittivity along c": 0.5, "static permittivity in the basal plane": -0.5, "electronic permittivity along c": 0.6, "electronic permittivity in the basal plane": 0.64}, "vCPU_hours": 0.1, "longest_run": "Our DFT code, LDA DFPT Γ-point phonons, permittivity and Born charges with their ground state (6 atoms, 300 k-points, 1,200-point k-mesh for the field's response in a reduced basis): 92 s on 4 vCPUs (Intel Xeon)", "notes_on_the_results": {"notes": ["In LDA, whose gaps are usually too narrow, the least direct gap is only 1.16 eV, so the index and the figures that follow from it may be too large."]}}], "GGAs": [{"method": "BLYP", "program": "our DFT code", "structure_from": "BLYP", "calculation": "the dielectric response", "qualified_as": {"refractive index along c": "of the electrons alone, at long wavelengths; not at the measured wavelength", "refractive index in the basal plane": "of the electrons alone, at long wavelengths; not at the measured wavelength"}, "caution": "Some of these results are doubtful; see the notes after them.", "values": {"static permittivity along c": 11.5, "static permittivity in the basal plane": 14.5, "electronic permittivity along c": 5.26, "electronic permittivity in the basal plane": 5.03, "refractive index along c": 2.29, "refractive index in the basal plane": 2.24}, "minus_measured": {"static permittivity along c": 1.9, "static permittivity in the basal plane": 1.0, "electronic permittivity along c": 1.09, "electronic permittivity in the basal plane": 1.24}, "vCPU_hours": 0.22, "longest_run": "Our DFT code, BLYP DFPT Γ-point phonons, permittivity and Born charges with their ground state (6 atoms, 504 k-points, 2,016-point k-mesh for the field's response in a reduced basis): 50 s on 16 vCPUs (Intel Xeon)", "notes_on_the_results": {"notes": ["In BLYP, whose gaps are usually too narrow, the least direct gap is only 0.40 eV, so the index and the figures that follow from it may be too large."]}}, {"method": "PBE", "program": "our DFT code", "structure_from": "PBE", "calculation": "the dielectric response", "qualified_as": {"refractive index along c": "of the electrons alone, at long wavelengths; not at the measured wavelength", "refractive index in the basal plane": "of the electrons alone, at long wavelengths; not at the measured wavelength"}, "caution": "Some of these results are doubtful; see the notes after them.", "values": {"static permittivity along c": 10.9, "static permittivity in the basal plane": 14.0, "electronic permittivity along c": 5.03, "electronic permittivity in the basal plane": 4.76, "refractive index along c": 2.24, "refractive index in the basal plane": 2.18}, "minus_measured": {"static permittivity along c": 1.3, "static permittivity in the basal plane": 0.5, "electronic permittivity along c": 0.86, "electronic permittivity in the basal plane": 0.97}, "vCPU_hours": 0.52, "longest_run": "Our DFT code, PBE DFPT Γ-point phonons, permittivity and Born charges with their ground state (6 atoms, 504 k-points, 2,016-point k-mesh for the field's response in a reduced basis): 2.0 min on 16 vCPUs (Intel Xeon)", "notes_on_the_results": {"notes": ["In PBE, whose gaps are usually too narrow, the least direct gap is only 0.68 eV, so the index and the figures that follow from it may be too large."]}}, {"method": "PBEsol", "program": "our DFT code", "structure_from": "PBEsol", "calculation": "the dielectric response", "qualified_as": {"refractive index along c": "of the electrons alone, at long wavelengths; not at the measured wavelength", "refractive index in the basal plane": "of the electrons alone, at long wavelengths; not at the measured wavelength"}, "caution": "Some of these results are doubtful; see the notes after them.", "values": {"static permittivity along c": 10.4, "static permittivity in the basal plane": 13.5, "electronic permittivity along c": 4.9, "electronic permittivity in the basal plane": 4.6, "refractive index along c": 2.21, "refractive index in the basal plane": 2.14}, "minus_measured": {"static permittivity along c": 0.8, "static permittivity in the basal plane": 0.0, "electronic permittivity along c": 0.73, "electronic permittivity in the basal plane": 0.81}, "vCPU_hours": 0.083, "longest_run": "Our DFT code, PBEsol DFPT Γ-point phonons, permittivity and Born charges with their ground state (6 atoms, 300 k-points, 1,200-point k-mesh for the field's response in a reduced basis): 75 s on 4 vCPUs (Intel Xeon)", "notes_on_the_results": {"notes": ["In PBEsol, whose gaps are usually too narrow, the least direct gap is only 0.92 eV, so the index and the figures that follow from it may be too large."]}}, {"method": "PBEsol", "program": "our DFT code", "structure_from": "r²SCAN", "calculation": "the electrons' response", "qualified_as": {"electronic permittivity along c": "on the structure from r²SCAN", "electronic permittivity in the basal plane": "on the structure from r²SCAN", "refractive index along c": "on the structure from r²SCAN, of the electrons alone, at long wavelengths; not at the measured wavelength", "refractive index in the basal plane": "on the structure from r²SCAN, of the electrons alone, at long wavelengths; not at the measured wavelength"}, "values": {"electronic permittivity along c": 4.85, "electronic permittivity in the basal plane": 4.54, "refractive index along c": 2.2, "refractive index in the basal plane": 2.13}, "minus_measured": {"electronic permittivity along c": 0.68, "electronic permittivity in the basal plane": 0.75}, "vCPU_hours": 0.13, "longest_run": "Our DFT code, PBEsol DFPT permittivity and Born charges with their ground state (6 atoms, 192 k-points, 768-point k-mesh for the field's response in a reduced basis): 2.0 min on 4 vCPUs (Intel Xeon)"}, {"method": "revPBE", "program": "our DFT code", "structure_from": "revPBE", "calculation": "the dielectric response", "qualified_as": {"refractive index along c": "of the electrons alone, at long wavelengths; not at the measured wavelength", "refractive index in the basal plane": "of the electrons alone, at long wavelengths; not at the measured wavelength"}, "caution": "Some of these results are doubtful; see the notes after them.", "values": {"static permittivity along c": 11.1, "static permittivity in the basal plane": 14.4, "electronic permittivity along c": 5.1, "electronic permittivity in the basal plane": 4.85, "refractive index along c": 2.26, "refractive index in the basal plane": 2.2}, "minus_measured": {"static permittivity along c": 1.5, "static permittivity in the basal plane": 0.9, "electronic permittivity along c": 0.93, "electronic permittivity in the basal plane": 1.06}, "vCPU_hours": 0.72, "longest_run": "Our DFT code, revPBE DFPT Γ-point phonons, permittivity and Born charges with their ground state (6 atoms, 504 k-points, 2,016-point k-mesh for the field's response in a reduced basis): 2.7 min on 16 vCPUs (Intel Xeon)", "notes_on_the_results": {"notes": ["In revPBE, whose gaps are usually too narrow, the least direct gap is only 0.59 eV, so the index and the figures that follow from it may be too large."]}}, {"method": "RPBE", "program": "our DFT code", "structure_from": "RPBE", "calculation": "the dielectric response", "qualified_as": {"refractive index along c": "of the electrons alone, at long wavelengths; not at the measured wavelength", "refractive index in the basal plane": "of the electrons alone, at long wavelengths; not at the measured wavelength"}, "caution": "Some of these results are doubtful; see the notes after them.", "values": {"static permittivity along c": 11.2, "static permittivity in the basal plane": 14.6, "electronic permittivity along c": 5.13, "electronic permittivity in the basal plane": 4.88, "refractive index along c": 2.26, "refractive index in the basal plane": 2.21}, "minus_measured": {"static permittivity along c": 1.6, "static permittivity in the basal plane": 1.1, "electronic permittivity along c": 0.96, "electronic permittivity in the basal plane": 1.09}, "vCPU_hours": 0.59, "longest_run": "Our DFT code, RPBE DFPT Γ-point phonons, permittivity and Born charges with their ground state (6 atoms, 504 k-points, 2,016-point k-mesh for the field's response in a reduced basis): 2.2 min on 16 vCPUs (Intel Xeon)", "notes_on_the_results": {"notes": ["In RPBE, whose gaps are usually too narrow, the least direct gap is only 0.55 eV, so the index and the figures that follow from it may be too large."]}}], "GGAs with dispersion forces": [{"method": "PBE+D3", "program": "our DFT code", "structure_from": "PBE+D3", "calculation": "the dielectric response", "qualified_as": {"refractive index along c": "of the electrons alone, at long wavelengths; not at the measured wavelength", "refractive index in the basal plane": "of the electrons alone, at long wavelengths; not at the measured wavelength"}, "caution": "Some of these results are doubtful; see the notes after them.", "values": {"static permittivity along c": 10.6, "static permittivity in the basal plane": 13.7, "electronic permittivity along c": 4.93, "electronic permittivity in the basal plane": 4.62, "refractive index along c": 2.22, "refractive index in the basal plane": 2.15}, "minus_measured": {"static permittivity along c": 1.0, "static permittivity in the basal plane": 0.2, "electronic permittivity along c": 0.76, "electronic permittivity in the basal plane": 0.83}, "vCPU_hours": 0.11, "longest_run": "Our DFT code, PBE+D3 DFPT Γ-point phonons, permittivity and Born charges with their ground state (6 atoms, 300 k-points, 1,200-point k-mesh for the field's response in a reduced basis): 1.7 min on 4 vCPUs (Intel Xeon)", "notes_on_the_results": {"notes": ["In PBE+D3, whose gaps are usually too narrow, the least direct gap is only 0.84 eV, so the index and the figures that follow from it may be too large."]}}, {"method": "revPBE+D3", "program": "our DFT code", "structure_from": "revPBE+D3", "calculation": "the dielectric response", "qualified_as": {"refractive index along c": "of the electrons alone, at long wavelengths; not at the measured wavelength", "refractive index in the basal plane": "of the electrons alone, at long wavelengths; not at the measured wavelength"}, "caution": "Some of these results are doubtful; see the notes after them.", "values": {"static permittivity along c": 10.6, "static permittivity in the basal plane": 13.7, "electronic permittivity along c": 4.89, "electronic permittivity in the basal plane": 4.57, "refractive index along c": 2.21, "refractive index in the basal plane": 2.14}, "minus_measured": {"static permittivity along c": 1.0, "static permittivity in the basal plane": 0.2, "electronic permittivity along c": 0.72, "electronic permittivity in the basal plane": 0.78}, "vCPU_hours": 0.086, "longest_run": "Our DFT code, revPBE+D3 DFPT Γ-point phonons, permittivity and Born charges with their ground state (6 atoms, 300 k-points, 1,200-point k-mesh for the field's response in a reduced basis): 77 s on 4 vCPUs (Intel Xeon)", "notes_on_the_results": {"notes": ["In revPBE+D3, whose gaps are usually too narrow, the least direct gap is only 0.89 eV, so the index and the figures that follow from it may be too large."]}}], "meta-GGAs": [{"method": "r²SCAN", "program": "our DFT code", "structure_from": "r²SCAN", "calculation": "the dielectric response", "qualified_as": {"refractive index along c": "of the electrons alone, at long wavelengths; not at the measured wavelength", "refractive index in the basal plane": "of the electrons alone, at long wavelengths; not at the measured wavelength"}, "values": {"static permittivity along c": 9.58, "static permittivity in the basal plane": 11.9, "electronic permittivity along c": 4.35, "electronic permittivity in the basal plane": 4.0, "refractive index along c": 2.09, "refractive index in the basal plane": 2.0}, "minus_measured": {"static permittivity along c": 0.0, "static permittivity in the basal plane": -1.6, "electronic permittivity along c": 0.18, "electronic permittivity in the basal plane": 0.21}, "vCPU_hours": 0.32, "longest_run": "Our DFT code, r²SCAN DFPT Γ-point phonons, permittivity and Born charges with their ground state (6 atoms, 192 k-points, 768-point k-mesh for the field's response in a reduced basis): 4.8 min on 4 vCPUs (Intel Xeon)"}, {"method": "r²SCAN", "program": "VASP 6.6.1", "structure_from": "r²SCAN", "calculation": "the dielectric response", "qualified_as": {"refractive index along c": "of the electrons alone, at long wavelengths; not at the measured wavelength", "refractive index in the basal plane": "of the electrons alone, at long wavelengths; not at the measured wavelength"}, "notes": ["VASP calculated the response to a field from finite fields, and the vibrations at Γ from displacements in r²SCAN, for the crystal as our DFT code relaxed it."], "values": {"static permittivity along c": 9.56, "static permittivity in the basal plane": 12.0, "electronic permittivity along c": 4.35, "electronic permittivity in the basal plane": 4.0, "refractive index along c": 2.09, "refractive index in the basal plane": 2.0}, "minus_measured": {"static permittivity along c": -0.02, "static permittivity in the basal plane": -1.5, "electronic permittivity along c": 0.18, "electronic permittivity in the basal plane": 0.21}}, {"method": "r²SCAN", "program": "our DFT code", "structure_from": "r²SCAN+rVV10", "calculation": "the dielectric response", "qualified_as": {"refractive index along c": "of the electrons alone, at long wavelengths; not at the measured wavelength", "refractive index in the basal plane": "of the electrons alone, at long wavelengths; not at the measured wavelength"}, "values": {"electronic permittivity along c": 4.32, "electronic permittivity in the basal plane": 3.97, "refractive index along c": 2.08, "refractive index in the basal plane": 1.99}, "minus_measured": {"electronic permittivity along c": 0.15, "electronic permittivity in the basal plane": 0.18}, "vCPU_hours": 0.26, "longest_run": "Our DFT code, r²SCAN DFPT permittivity and Born charges with their ground state (6 atoms, 192 k-points, 768-point k-mesh for the field's response in a reduced basis): 2.5 min on 4 vCPUs (Intel Xeon)", "time_is_shared_with": ["r²SCAN+rVV10"]}, {"method": "r²SCAN", "program": "our DFT code", "structure_from": "r²SCAN+D4", "calculation": "the dielectric response", "qualified_as": {"refractive index along c": "of the electrons alone, at long wavelengths; not at the measured wavelength", "refractive index in the basal plane": "of the electrons alone, at long wavelengths; not at the measured wavelength"}, "values": {"electronic permittivity along c": 4.32, "electronic permittivity in the basal plane": 3.97, "refractive index along c": 2.08, "refractive index in the basal plane": 1.99}, "minus_measured": {"electronic permittivity along c": 0.15, "electronic permittivity in the basal plane": 0.18}, "vCPU_hours": 0.21, "longest_run": "Our DFT code, r²SCAN DFPT permittivity and Born charges with their ground state (6 atoms, 192 k-points, 768-point k-mesh for the field's response in a reduced basis): 2.7 min on 4 vCPUs (Intel Xeon)", "time_is_shared_with": ["r²SCAN+D4"]}, {"method": "r²SCAN with independent particles and r²SCAN's gap", "program": "our DFT code", "structure_from": "r²SCAN", "calculation": "an absorption spectrum", "qualified_as": {"electronic permittivity": "a mean over directions", "refractive index": "at long wavelengths; a mean over directions; not at the measured wavelength"}, "values": {"electronic permittivity": 4.07, "refractive index": 2.02}, "vCPU_hours": 0.18, "longest_run": "Our DFT code, r²SCAN single point with independent-particle optics (6 atoms, 216 k-points, 18 empty bands): 2.4 min on 4 vCPUs (Intel Xeon)"}, {"method": "r²SCAN with spin–orbit coupling, by independent particles and with the shift to HSE06's gap", "program": "our DFT code", "structure_from": "r²SCAN", "calculation": "an absorption spectrum with spin–orbit coupling", "qualified_as": {"electronic permittivity": "a mean over directions"}, "values": {"electronic permittivity": 3.75}, "vCPU_hours": 9.1, "longest_run": "Our DFT code, r²SCAN+SOC single point with independent-particle optics (6 atoms, 250 k-points, 54,000-point k-mesh for the optics, 36 empty bands): 15 min on 32 vCPUs (Intel Xeon)", "time_is_shared_with": ["r²SCAN with spin–orbit coupling, by independent particles and with the shift to HSE06's gap, at 589 nm", "r²SCAN with spin–orbit coupling, by independent particles and with the shift to HSE06's gap, at long wavelengths"]}, {"method": "r²SCAN with spin–orbit coupling, by independent particles and with the shift to HSE06's gap, at 589 nm", "program": "our DFT code", "structure_from": "r²SCAN", "calculation": "an absorption spectrum with spin–orbit coupling", "qualified_as": {"refractive index": "a mean over directions"}, "values": {"refractive index": 1.98}, "vCPU_hours": 9.1, "longest_run": "Our DFT code, r²SCAN+SOC single point with independent-particle optics (6 atoms, 250 k-points, 54,000-point k-mesh for the optics, 36 empty bands): 15 min on 32 vCPUs (Intel Xeon)", "time_is_shared_with": ["r²SCAN with spin–orbit coupling, by independent particles and with the shift to HSE06's gap", "r²SCAN with spin–orbit coupling, by independent particles and with the shift to HSE06's gap, at long wavelengths"]}, {"method": "r²SCAN with spin–orbit coupling, by independent particles and with the shift to HSE06's gap, at long wavelengths", "program": "our DFT code", "structure_from": "r²SCAN", "calculation": "an absorption spectrum with spin–orbit coupling", "qualified_as": {"refractive index": "a mean over directions; not at the measured wavelength"}, "values": {"refractive index": 1.94}, "vCPU_hours": 9.1, "longest_run": "Our DFT code, r²SCAN+SOC single point with independent-particle optics (6 atoms, 250 k-points, 54,000-point k-mesh for the optics, 36 empty bands): 15 min on 32 vCPUs (Intel Xeon)", "time_is_shared_with": ["r²SCAN with spin–orbit coupling, by independent particles and with the shift to HSE06's gap", "r²SCAN with spin–orbit coupling, by independent particles and with the shift to HSE06's gap, at 589 nm"]}, {"method": "r²SCAN+D3", "program": "our DFT code", "structure_from": "r²SCAN+D3", "calculation": "the dielectric response", "qualified_as": {"refractive index along c": "of the electrons alone, at long wavelengths; not at the measured wavelength", "refractive index in the basal plane": "of the electrons alone, at long wavelengths; not at the measured wavelength"}, "values": {"static permittivity along c": 9.47, "static permittivity in the basal plane": 11.9, "electronic permittivity along c": 4.32, "electronic permittivity in the basal plane": 3.97, "refractive index along c": 2.08, "refractive index in the basal plane": 1.99}, "minus_measured": {"static permittivity along c": -0.11, "static permittivity in the basal plane": -1.6, "electronic permittivity along c": 0.15, "electronic permittivity in the basal plane": 0.18}, "vCPU_hours": 0.38, "longest_run": "Our DFT code, r²SCAN+D3 DFPT Γ-point phonons, permittivity and Born charges with their ground state (6 atoms, 192 k-points, 768-point k-mesh for the field's response in a reduced basis): 5.7 min on 4 vCPUs (Intel Xeon)"}, {"method": "r²SCAN+D4", "program": "our DFT code", "structure_from": "r²SCAN+D4", "calculation": "the dielectric response", "values": {"static permittivity along c": 9.49, "static permittivity in the basal plane": 11.9}, "minus_measured": {"static permittivity along c": -0.09, "static permittivity in the basal plane": -1.6}, "vCPU_hours": 0.21, "longest_run": "Our DFT code, r²SCAN DFPT permittivity and Born charges with their ground state (6 atoms, 192 k-points, 768-point k-mesh for the field's response in a reduced basis): 2.7 min on 4 vCPUs (Intel Xeon)", "time_is_shared_with": ["r²SCAN"]}, {"method": "r²SCAN+rVV10", "program": "our DFT code", "structure_from": "r²SCAN+rVV10", "calculation": "the dielectric response", "values": {"static permittivity along c": 9.47, "static permittivity in the basal plane": 11.9}, "minus_measured": {"static permittivity along c": -0.11, "static permittivity in the basal plane": -1.6}, "vCPU_hours": 0.26, "longest_run": "Our DFT code, r²SCAN DFPT permittivity and Born charges with their ground state (6 atoms, 192 k-points, 768-point k-mesh for the field's response in a reduced basis): 2.5 min on 4 vCPUs (Intel Xeon)", "time_is_shared_with": ["r²SCAN"]}], "hybrid functionals": [{"method": "B3LYP", "program": "our DFT code", "structure_from": "B3LYP", "calculation": "the dielectric response", "qualified_as": {"refractive index along c": "of the electrons alone, at long wavelengths; not at the measured wavelength", "refractive index in the basal plane": "of the electrons alone, at long wavelengths; not at the measured wavelength"}, "values": {"static permittivity along c": 9.91, "static permittivity in the basal plane": 12.2, "electronic permittivity along c": 4.28, "electronic permittivity in the basal plane": 3.88, "refractive index along c": 2.07, "refractive index in the basal plane": 1.97}, "minus_measured": {"static permittivity along c": 0.33, "static permittivity in the basal plane": -1.3, "electronic permittivity along c": 0.11, "electronic permittivity in the basal plane": 0.09}, "vCPU_hours": 1.4, "longest_run": "Our DFT code, B3LYP DFPT Γ-point phonons with their ground state (6 atoms, 250 k-points): 3.0 min on 16 vCPUs (Intel Xeon)"}, {"method": "HSE06", "program": "our DFT code", "structure_from": "HSE06", "calculation": "the dielectric response", "qualified_as": {"refractive index along c": "of the electrons alone, at long wavelengths; not at the measured wavelength", "refractive index in the basal plane": "of the electrons alone, at long wavelengths; not at the measured wavelength"}, "values": {"static permittivity along c": 9.42, "static permittivity in the basal plane": 11.8, "electronic permittivity along c": 4.14, "electronic permittivity in the basal plane": 3.77, "refractive index along c": 2.03, "refractive index in the basal plane": 1.94}, "minus_measured": {"static permittivity along c": -0.16, "static permittivity in the basal plane": -1.7, "electronic permittivity along c": -0.03, "electronic permittivity in the basal plane": -0.02}, "vCPU_hours": 5.9, "longest_run": "Our DFT code, HSE06 DFPT permittivity and Born charges with their ground state (6 atoms, 54 k-points, 360-point k-mesh for the field's response in a reduced basis, 4×4×4 k-mesh for the exact exchange in that response): 8.2 min on 32 vCPUs (Intel Xeon)"}, {"method": "HSE06", "program": "our DFT code", "structure_from": "r²SCAN", "calculation": "the electrons' response", "qualified_as": {"electronic permittivity along c": "on the structure from r²SCAN", "electronic permittivity in the basal plane": "on the structure from r²SCAN", "refractive index along c": "on the structure from r²SCAN, of the electrons alone, at long wavelengths; not at the measured wavelength", "refractive index in the basal plane": "on the structure from r²SCAN, of the electrons alone, at long wavelengths; not at the measured wavelength"}, "values": {"electronic permittivity along c": 4.16, "electronic permittivity in the basal plane": 3.79, "refractive index along c": 2.04, "refractive index in the basal plane": 1.95}, "minus_measured": {"electronic permittivity along c": -0.01, "electronic permittivity in the basal plane": 0.0}, "vCPU_hours": 1.8, "longest_run": "Our DFT code, HSE06 DFPT permittivity and Born charges with their ground state (6 atoms, 54 k-points, 360-point k-mesh for the field's response in a reduced basis, 4×4×4 k-mesh for the exact exchange in that response): 3.1 min on 32 vCPUs (Intel Xeon)"}, {"method": "HSE06+D3", "program": "our DFT code", "structure_from": "HSE06+D3", "calculation": "the dielectric response", "qualified_as": {"refractive index along c": "of the electrons alone, at long wavelengths; not at the measured wavelength", "refractive index in the basal plane": "of the electrons alone, at long wavelengths; not at the measured wavelength"}, "values": {"static permittivity along c": 9.18, "static permittivity in the basal plane": 11.6, "electronic permittivity along c": 4.09, "electronic permittivity in the basal plane": 3.72, "refractive index along c": 2.02, "refractive index in the basal plane": 1.93}, "minus_measured": {"static permittivity along c": -0.4, "static permittivity in the basal plane": -1.9, "electronic permittivity along c": -0.08, "electronic permittivity in the basal plane": -0.07}, "vCPU_hours": 4.4, "longest_run": "Our DFT code, HSE06 DFPT permittivity and Born charges with their ground state (6 atoms, 54 k-points, 360-point k-mesh for the field's response in a reduced basis, 4×4×4 k-mesh for the exact exchange in that response): 7.1 min on 32 vCPUs (Intel Xeon)"}, {"method": "HSEsol", "program": "our DFT code", "structure_from": "HSEsol", "calculation": "the dielectric response", "qualified_as": {"refractive index along c": "of the electrons alone, at long wavelengths; not at the measured wavelength", "refractive index in the basal plane": "of the electrons alone, at long wavelengths; not at the measured wavelength"}, "values": {"static permittivity along c": 9.21, "static permittivity in the basal plane": 11.6, "electronic permittivity along c": 4.12, "electronic permittivity in the basal plane": 3.76, "refractive index along c": 2.03, "refractive index in the basal plane": 1.94}, "minus_measured": {"static permittivity along c": -0.37, "static permittivity in the basal plane": -1.9, "electronic permittivity along c": -0.05, "electronic permittivity in the basal plane": -0.03}, "vCPU_hours": 7.5, "longest_run": "Our DFT code, HSEsol DFPT Γ-point phonons with their ground state (6 atoms, 250 k-points): 9.3 min on 16 vCPUs (Intel Xeon)"}, {"method": "PBE0", "program": "our DFT code", "structure_from": "PBE0", "calculation": "the dielectric response", "qualified_as": {"refractive index along c": "of the electrons alone, at long wavelengths; not at the measured wavelength", "refractive index in the basal plane": "of the electrons alone, at long wavelengths; not at the measured wavelength"}, "values": {"static permittivity along c": 9.41, "static permittivity in the basal plane": 11.8, "electronic permittivity along c": 4.11, "electronic permittivity in the basal plane": 3.75, "refractive index along c": 2.03, "refractive index in the basal plane": 1.94}, "minus_measured": {"static permittivity along c": -0.17, "static permittivity in the basal plane": -1.7, "electronic permittivity along c": -0.06, "electronic permittivity in the basal plane": -0.04}, "vCPU_hours": 3.3, "longest_run": "Our DFT code, PBE0 DFPT Γ-point phonons with their ground state (6 atoms, 250 k-points): 9.8 min on 16 vCPUs (Intel Xeon)"}, {"method": "r²SCAN with independent particles and HSE06's gap", "program": "our DFT code", "structure_from": "r²SCAN", "calculation": "an absorption spectrum", "qualified_as": {"electronic permittivity": "a mean over directions"}, "values": {"electronic permittivity": 3.75}, "vCPU_hours": 0.19, "longest_run": "Our DFT code, r²SCAN single point with independent-particle optics (6 atoms, 216 k-points, 18 empty bands): 33 s on 4 vCPUs (Intel Xeon)", "time_is_shared_with": ["r²SCAN with independent particles and HSE06's gap, at 589 nm", "r²SCAN with independent particles and HSE06's gap, at long wavelengths"]}, {"method": "r²SCAN with independent particles and HSE06's gap, at 589 nm", "program": "our DFT code", "structure_from": "r²SCAN", "calculation": "an absorption spectrum", "qualified_as": {"refractive index": "a mean over directions"}, "values": {"refractive index": 1.98}, "vCPU_hours": 0.19, "longest_run": "Our DFT code, r²SCAN single point with independent-particle optics (6 atoms, 216 k-points, 18 empty bands): 33 s on 4 vCPUs (Intel Xeon)", "time_is_shared_with": ["r²SCAN with independent particles and HSE06's gap", "r²SCAN with independent particles and HSE06's gap, at long wavelengths"]}, {"method": "r²SCAN with independent particles and HSE06's gap, at long wavelengths", "program": "our DFT code", "structure_from": "r²SCAN", "calculation": "an absorption spectrum", "qualified_as": {"refractive index": "a mean over directions; not at the measured wavelength"}, "values": {"refractive index": 1.94}, "vCPU_hours": 0.19, "longest_run": "Our DFT code, r²SCAN single point with independent-particle optics (6 atoms, 216 k-points, 18 empty bands): 33 s on 4 vCPUs (Intel Xeon)", "time_is_shared_with": ["r²SCAN with independent particles and HSE06's gap", "r²SCAN with independent particles and HSE06's gap, at 589 nm"]}, {"method": "r²SCAN0", "program": "our DFT code", "structure_from": "r²SCAN0", "calculation": "the dielectric response", "qualified_as": {"refractive index along c": "of the electrons alone, at long wavelengths; not at the measured wavelength", "refractive index in the basal plane": "of the electrons alone, at long wavelengths; not at the measured wavelength"}, "values": {"static permittivity along c": 8.86, "static permittivity in the basal plane": 11.0, "electronic permittivity along c": 3.88, "electronic permittivity in the basal plane": 3.53, "refractive index along c": 1.97, "refractive index in the basal plane": 1.88}, "minus_measured": {"static permittivity along c": -0.72, "static permittivity in the basal plane": -2.5, "electronic permittivity along c": -0.29, "electronic permittivity in the basal plane": -0.26}, "vCPU_hours": 3.2, "longest_run": "Our DFT code, r²SCAN0 DFPT Γ-point phonons with their ground state (6 atoms, 250 k-points): 9.2 min on 16 vCPUs (Intel Xeon)"}, {"method": "r²SCANh", "program": "our DFT code", "structure_from": "r²SCANh", "calculation": "the dielectric response", "qualified_as": {"refractive index along c": "of the electrons alone, at long wavelengths; not at the measured wavelength", "refractive index in the basal plane": "of the electrons alone, at long wavelengths; not at the measured wavelength"}, "values": {"static permittivity along c": 9.24, "static permittivity in the basal plane": 11.5, "electronic permittivity along c": 4.13, "electronic permittivity in the basal plane": 3.77, "refractive index along c": 2.03, "refractive index in the basal plane": 1.94}, "minus_measured": {"static permittivity along c": -0.34, "static permittivity in the basal plane": -2.0, "electronic permittivity along c": -0.04, "electronic permittivity in the basal plane": -0.02}, "vCPU_hours": 2.0, "longest_run": "Our DFT code, r²SCANh DFPT Γ-point phonons with their ground state (6 atoms, 250 k-points): 3.6 min on 16 vCPUs (Intel Xeon)"}], "GW and the Bethe–Salpeter equation": [{"method": "r²SCAN with independent particles and G₀W₀'s gap", "program": "our DFT code", "structure_from": "r²SCAN", "calculation": "an absorption spectrum", "qualified_as": {"electronic permittivity": "a mean over directions"}, "values": {"electronic permittivity": 3.63}, "vCPU_hours": 2.8, "longest_run": "Our DFT code, G₀W₀@r²SCAN quasiparticle energies with their ground state (6 atoms, 8 k-points, 1,351 bands, 400 eV screening cutoff): 24 min on 4 vCPUs (Intel Xeon)", "time_is_shared_with": ["r²SCAN with independent particles and G₀W₀'s gap, at 589 nm", "r²SCAN with independent particles and G₀W₀'s gap, at long wavelengths"]}, {"method": "r²SCAN with independent particles and G₀W₀'s gap, at 589 nm", "program": "our DFT code", "structure_from": "r²SCAN", "calculation": "an absorption spectrum", "qualified_as": {"refractive index": "a mean over directions"}, "notes": ["A shift to G₀W₀'s gap, with no excitons to draw the absorption back down, tends to make the index and its dispersion too low, most where the gap is wide."], "values": {"refractive index": 1.94}, "vCPU_hours": 2.8, "longest_run": "Our DFT code, G₀W₀@r²SCAN quasiparticle energies with their ground state (6 atoms, 8 k-points, 1,351 bands, 400 eV screening cutoff): 24 min on 4 vCPUs (Intel Xeon)", "time_is_shared_with": ["r²SCAN with independent particles and G₀W₀'s gap", "r²SCAN with independent particles and G₀W₀'s gap, at long wavelengths"]}, {"method": "r²SCAN with independent particles and G₀W₀'s gap, at long wavelengths", "program": "our DFT code", "structure_from": "r²SCAN", "calculation": "an absorption spectrum", "qualified_as": {"refractive index": "a mean over directions; not at the measured wavelength"}, "notes": ["A shift to G₀W₀'s gap, with no excitons to draw the absorption back down, tends to make the index and its dispersion too low, most where the gap is wide."], "values": {"refractive index": 1.91}, "vCPU_hours": 2.8, "longest_run": "Our DFT code, G₀W₀@r²SCAN quasiparticle energies with their ground state (6 atoms, 8 k-points, 1,351 bands, 400 eV screening cutoff): 24 min on 4 vCPUs (Intel Xeon)", "time_is_shared_with": ["r²SCAN with independent particles and G₀W₀'s gap", "r²SCAN with independent particles and G₀W₀'s gap, at 589 nm"]}]}}